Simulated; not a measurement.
{"formula": "W18O49", "space_group": "P2/m", "property": "cell", "units": {"volume": "Å³ per atom", "a": "Å", "b": "Å", "c": "Å", "β": "degrees"}, "notes": ["The measured volume is a single paper's, mostly at room temperature, and other papers' can differ from it by 1 or 2%.", "A calculated cell leaves out zero-point and thermal expansion, unless its method names them.", "The starting structure is a calculated one from the Materials Project, with 67 atoms in the primitive cell.", "This is the oxide that is also written WO₂.₇₂.", "The ground states with a U are in r²SCAN+U (U = 3 eV on W) and PBE+U (U = 6.2 eV on W).", "Each ground state has the lowest of a few collinear magnetic orders, which needn't be the real crystal's.", "The measured cell has been carried to the calculated one's setting, which needn't be its paper's.", "A method without structure_from relaxed the crystal itself. Its time sums all of its runs on this crystal, with any search of magnetic orders. A method with structure_from starts from that ground state, whose runs its time leaves out, and so does one with relaxed_again_from, which then relaxes the crystal by its own method. Runs on elements and free atoms, which many crystals share, are mostly left out too. Machines differ, so like runs' times can differ severalfold. K-points are counted before symmetry."], "measured": [{"quantity": "volume", "value": 13.13, "conditions": "at an unlisted temperature", "source": "Lamire et al., Revue de Chimie Minerale 24, 369, 1987; COD 1001678"}, {"quantity": "a", "value": 14.028, "conditions": "at an unlisted temperature", "source": "Lamire et al., Revue de Chimie Minerale 24, 369, 1987; COD 1001678"}, {"quantity": "b", "value": 3.783, "conditions": "at an unlisted temperature", "source": "Lamire et al., Revue de Chimie Minerale 24, 369, 1987; COD 1001678"}, {"quantity": "c", "value": 17.704, "conditions": "at an unlisted temperature", "source": "Lamire et al., Revue de Chimie Minerale 24, 369, 1987; COD 1001678"}, {"quantity": "β", "value": 110.59, "conditions": "at an unlisted temperature", "source": "Lamire et al., Revue de Chimie Minerale 24, 369, 1987; COD 1001678"}], "calculated": {"learned potentials": [{"method": "PET-OMATPES (a learned potential that was trained on r²SCAN), at its own relaxed structure and not DFT's", "program": "UPET 0.3.1; MACE 0.3.16; ASE 3.30", "calculation": "a look by learned potentials", "values": {"volume": 13.28}, "minus_measured": {"volume": 0.15}, "vCPU_hours": 2.3, "longest_run": "The learned potentials MACE-MPA-0, PET-MAD, PET-OMat and PET-OMATPES, relaxation in each (196 atoms): 4.3 min on 16 vCPUs (AMD EPYC)"}], "the local density approximation": [{"method": "LDA", "program": "our DFT code", "values": {"volume": 12.9, "a": 13.945, "b": 3.765, "c": 17.585, "β": 110.57}, "minus_measured": {"volume": -0.23, "a": -0.083, "b": -0.018, "c": -0.119, "β": -0.02}, "volume_above_measured_percent": -1.7, "magnetic_order": "none", "vCPU_hours": 5.5, "longest_run": "Our DFT code, LDA single point (67 atoms, 24 k-points, spin-polarised, light settings): 3.2 min on 16 vCPUs (Intel Xeon)"}], "GGAs": [{"method": "BLYP", "program": "our DFT code", "values": {"volume": 13.81, "a": 14.298, "b": 3.839, "c": 18.017, "β": 110.62}, "minus_measured": {"volume": 0.68, "a": 0.27, "b": 0.056, "c": 0.313, "β": 0.03}, "volume_above_measured_percent": 5.2, "magnetic_order": "none", "vCPU_hours": 4.9, "longest_run": "Our DFT code, BLYP single point (134 atoms, 12 k-points, spin-polarised, light settings): 2.2 min on 16 vCPUs (Intel Xeon)"}, {"method": "PBE", "program": "VASP 6.6.1", "values": {"volume": 13.5, "a": 14.178, "b": 3.815, "c": 17.868, "β": 110.62}, "minus_measured": {"volume": 0.37, "a": 0.15, "b": 0.032, "c": 0.164, "β": 0.03}, "volume_above_measured_percent": 2.8, "magnetic_order": "none"}, {"method": "PBE", "program": "our DFT code", "values": {"volume": 13.49, "a": 14.177, "b": 3.813, "c": 17.864, "β": 110.63}, "minus_measured": {"volume": 0.36, "a": 0.149, "b": 0.03, "c": 0.16, "β": 0.04}, "volume_above_measured_percent": 2.8, "magnetic_order": "none", "vCPU_hours": 6.6, "longest_run": "Our DFT code, PBE single point (134 atoms, 12 k-points, spin-polarised, light settings): 3.7 min on 16 vCPUs (Intel Xeon)"}, {"method": "PBEsol", "program": "our DFT code", "values": {"volume": 13.16, "a": 14.049, "b": 3.787, "c": 17.709, "β": 110.61}, "minus_measured": {"volume": 0.03, "a": 0.021, "b": 0.004, "c": 0.005, "β": 0.02}, "volume_above_measured_percent": 0.3, "magnetic_order": "none", "vCPU_hours": 4.0, "longest_run": "Our DFT code, PBEsol relaxation (67 atoms, 54 k-points, 7 steps): 88 s on 16 vCPUs (Intel Xeon)"}, {"method": "PBEsol", "program": "VASP 6.6.1", "values": {"volume": 13.18, "a": 14.055, "b": 3.789, "c": 17.716, "β": 110.58}, "minus_measured": {"volume": 0.05, "a": 0.027, "b": 0.006, "c": 0.012, "β": -0.01}, "volume_above_measured_percent": 0.4, "magnetic_order": "none"}, {"method": "revPBE", "program": "our DFT code", "values": {"volume": 13.66, "a": 14.25, "b": 3.825, "c": 17.941, "β": 110.67}, "minus_measured": {"volume": 0.53, "a": 0.222, "b": 0.042, "c": 0.237, "β": 0.08}, "volume_above_measured_percent": 4.0, "magnetic_order": "none", "vCPU_hours": 7.4, "longest_run": "Our DFT code, revPBE single point (67 atoms, 24 k-points, spin-polarised, light settings): 2.2 min on 16 vCPUs (Intel Xeon)"}, {"method": "RPBE", "program": "our DFT code", "values": {"volume": 13.72, "a": 14.276, "b": 3.83, "c": 17.969, "β": 110.68}, "minus_measured": {"volume": 0.59, "a": 0.248, "b": 0.047, "c": 0.265, "β": 0.09}, "volume_above_measured_percent": 4.5, "magnetic_order": "none", "vCPU_hours": 11, "longest_run": "Our DFT code, RPBE single point (134 atoms, 12 k-points, spin-polarised, light settings): 8.1 min on 16 vCPUs (Intel Xeon)"}], "GGAs with dispersion forces": [{"method": "BEEF-vdW", "program": "VASP 6.6.1", "values": {"volume": 13.55, "a": 14.201, "b": 3.818, "c": 17.897, "β": 110.64}, "minus_measured": {"volume": 0.42, "a": 0.173, "b": 0.035, "c": 0.193, "β": 0.05}, "volume_above_measured_percent": 3.2, "magnetic_order": "none"}, {"method": "optB86b-vdW", "program": "VASP 6.6.1", "values": {"volume": 13.32, "a": 14.1, "b": 3.803, "c": 17.78, "β": 110.58}, "minus_measured": {"volume": 0.19, "a": 0.072, "b": 0.02, "c": 0.076, "β": -0.01}, "volume_above_measured_percent": 1.5, "magnetic_order": "none"}, {"method": "optB88-vdW", "program": "VASP 6.6.1", "values": {"volume": 13.42, "a": 14.134, "b": 3.811, "c": 17.83, "β": 110.57}, "minus_measured": {"volume": 0.29, "a": 0.106, "b": 0.028, "c": 0.126, "β": -0.02}, "volume_above_measured_percent": 2.2, "magnetic_order": "none"}, {"method": "PBE+D3", "program": "our DFT code", "values": {"volume": 13.35, "a": 14.118, "b": 3.802, "c": 17.798, "β": 110.61}, "minus_measured": {"volume": 0.22, "a": 0.09, "b": 0.019, "c": 0.094, "β": 0.02}, "volume_above_measured_percent": 1.7, "magnetic_order": "none", "vCPU_hours": 6.1, "longest_run": "Our DFT code, PBE+D3 single point with band energies (67 atoms, 60 k-points, bands at 94 k-points): 5.5 min on 16 vCPUs (Intel Xeon)"}, {"method": "rev-vdW-DF2", "program": "VASP 6.6.1", "values": {"volume": 13.34, "a": 14.107, "b": 3.804, "c": 17.793, "β": 110.58}, "minus_measured": {"volume": 0.21, "a": 0.079, "b": 0.021, "c": 0.089, "β": -0.01}, "volume_above_measured_percent": 1.7, "magnetic_order": "none"}, {"method": "revPBE+D3", "program": "our DFT code", "values": {"volume": 13.38, "a": 14.131, "b": 3.805, "c": 17.809, "β": 110.61}, "minus_measured": {"volume": 0.25, "a": 0.103, "b": 0.022, "c": 0.105, "β": 0.02}, "volume_above_measured_percent": 1.9, "magnetic_order": "none", "vCPU_hours": 12, "longest_run": "Our DFT code, revPBE+D3 single point (134 atoms, 12 k-points, spin-polarised, light settings): 11 min on 16 vCPUs (Intel Xeon)"}, {"method": "rVV10", "program": "VASP 6.6.1", "values": {"volume": 13.68, "a": 14.223, "b": 3.834, "c": 17.95, "β": 110.55}, "minus_measured": {"volume": 0.55, "a": 0.195, "b": 0.051, "c": 0.246, "β": -0.04}, "volume_above_measured_percent": 4.2, "magnetic_order": "none"}, {"method": "vdW-DF-cx", "program": "VASP 6.6.1", "values": {"volume": 13.24, "a": 14.074, "b": 3.796, "c": 17.741, "β": 110.58}, "minus_measured": {"volume": 0.11, "a": 0.046, "b": 0.013, "c": 0.037, "β": -0.01}, "volume_above_measured_percent": 0.9, "magnetic_order": "none"}, {"method": "vdW-DF2", "program": "VASP 6.6.1", "values": {"volume": 14.04, "a": 14.357, "b": 3.863, "c": 18.12, "β": 110.61}, "minus_measured": {"volume": 0.91, "a": 0.329, "b": 0.08, "c": 0.416, "β": 0.02}, "volume_above_measured_percent": 6.9, "magnetic_order": "none"}, {"method": "vdW-DF3-opt2", "program": "VASP 6.6.1", "values": {"volume": 13.31, "a": 14.093, "b": 3.801, "c": 17.774, "β": 110.57}, "minus_measured": {"volume": 0.18, "a": 0.065, "b": 0.018, "c": 0.07, "β": -0.02}, "volume_above_measured_percent": 1.4, "magnetic_order": "none"}], "meta-GGAs": [{"method": "MS2", "program": "VASP 6.6.1", "values": {"volume": 13.15, "a": 14.047, "b": 3.784, "c": 17.713, "β": 110.62}, "minus_measured": {"volume": 0.02, "a": 0.019, "b": 0.001, "c": 0.009, "β": 0.03}, "volume_above_measured_percent": 0.2, "magnetic_order": "none"}, {"method": "revTPSS", "program": "VASP 6.6.1", "values": {"volume": 13.35, "a": 14.121, "b": 3.803, "c": 17.792, "β": 110.62}, "minus_measured": {"volume": 0.22, "a": 0.093, "b": 0.02, "c": 0.088, "β": 0.03}, "volume_above_measured_percent": 1.7, "magnetic_order": "none"}, {"method": "r²SCAN", "program": "our DFT code", "values": {"volume": 13.17, "a": 14.055, "b": 3.785, "c": 17.722, "β": 110.66}, "minus_measured": {"volume": 0.04, "a": 0.027, "b": 0.002, "c": 0.018, "β": 0.07}, "volume_above_measured_percent": 0.3, "magnetic_order": "none", "vCPU_hours": 16, "longest_run": "Our DFT code, r²SCAN single point (67 atoms, 24 k-points, spin-polarised, light settings): 9.8 min on 16 vCPUs (Intel Xeon)"}, {"method": "r²SCAN", "program": "VASP 6.6.1", "values": {"volume": 13.17, "a": 14.055, "b": 3.786, "c": 17.723, "β": 110.64}, "minus_measured": {"volume": 0.04, "a": 0.027, "b": 0.003, "c": 0.019, "β": 0.05}, "volume_above_measured_percent": 0.4, "magnetic_order": "none"}, {"method": "r²SCAN+D3", "program": "our DFT code", "values": {"volume": 13.11, "a": 14.029, "b": 3.781, "c": 17.694, "β": 110.65}, "minus_measured": {"volume": -0.02, "a": 0.001, "b": -0.002, "c": -0.01, "β": 0.06}, "volume_above_measured_percent": -0.2, "magnetic_order": "none", "vCPU_hours": 15, "longest_run": "Our DFT code, r²SCAN+D3 single point (67 atoms, 108 k-points, spin-polarised): 9.8 min on 16 vCPUs (Intel Xeon)"}, {"method": "r²SCAN+D4", "program": "our DFT code", "values": {"volume": 13.11, "a": 14.03, "b": 3.781, "c": 17.696, "β": 110.65}, "minus_measured": {"volume": -0.02, "a": 0.002, "b": -0.002, "c": -0.008, "β": 0.06}, "volume_above_measured_percent": -0.1, "magnetic_order": "none", "vCPU_hours": 19, "longest_run": "Our DFT code, r²SCAN+D4 single point (67 atoms, 24 k-points, spin-polarised, light settings): 9.4 min on 16 vCPUs (Intel Xeon)"}, {"method": "r²SCAN+rVV10", "program": "our DFT code", "values": {"volume": 13.09, "a": 14.02, "b": 3.78, "c": 17.688, "β": 110.65}, "minus_measured": {"volume": -0.04, "a": -0.008, "b": -0.003, "c": -0.016, "β": 0.06}, "volume_above_measured_percent": -0.3, "magnetic_order": "none", "vCPU_hours": 15, "longest_run": "Our DFT code, r²SCAN+rVV10 single point (67 atoms, 24 k-points, spin-polarised, light settings): 5.9 min on 16 vCPUs (Intel Xeon)"}], "functionals with a Hubbard U": [{"method": "PBE+U", "program": "our DFT code", "values": {"volume": 13.8}, "minus_measured": {"volume": 0.67}, "volume_above_measured_percent": 5.2, "magnetic_order": "ferrimagnetic, undecided", "vCPU_hours": 838, "longest_run": "Our DFT code, PBE+U relaxation, unfinished (134 atoms, 24 k-points, spin-polarised): 5.0 h on 32 vCPUs (Intel Xeon)"}, {"method": "r²SCAN+U", "program": "our DFT code", "values": {"volume": 13.32, "a": 13.98, "b": 3.787, "c": 17.95, "β": 110.14}, "minus_measured": {"volume": 0.19, "a": -0.048, "b": 0.004, "c": 0.246, "β": -0.45}, "volume_above_measured_percent": 1.4, "magnetic_order": "antiferromagnetic", "vCPU_hours": 140, "longest_run": "Our DFT code, r²SCAN+U relaxation (67 atoms, 120 k-points, spin-polarised, 20 steps): 60 min on 32 vCPUs (Intel Xeon)"}], "hybrid functionals": [{"method": "HSE06", "program": "our DFT code", "values": {"volume": 13.06, "a": 14.028, "b": 3.77, "c": 17.681, "β": 110.58}, "minus_measured": {"volume": -0.07, "a": 0.0, "b": -0.013, "c": -0.023, "β": -0.01}, "volume_above_measured_percent": -0.5, "magnetic_order": "ferromagnetic, too faint to trust", "vCPU_hours": 134, "longest_run": "Our DFT code, HSE06 relaxation (67 atoms, 6 k-points, spin-polarised, 9 steps): 81 min on 32 vCPUs (Intel Xeon)"}, {"method": "HSE06+D3", "program": "our DFT code", "values": {"volume": 12.92, "a": 13.968, "b": 3.759, "c": 17.606, "β": 110.54}, "minus_measured": {"volume": -0.21, "a": -0.06, "b": -0.024, "c": -0.098, "β": -0.05}, "volume_above_measured_percent": -1.6, "magnetic_order": "ferrimagnetic, too faint to trust", "vCPU_hours": 97, "longest_run": "Our DFT code, HSE06+D3 relaxation (67 atoms, 6 k-points, spin-polarised, 8 steps): 52 min on 32 vCPUs (AMD EPYC)"}, {"method": "HSEsol", "program": "our DFT code", "values": {"volume": 12.87, "a": 13.949, "b": 3.754, "c": 17.583, "β": 110.55}, "minus_measured": {"volume": -0.26, "a": -0.079, "b": -0.029, "c": -0.121, "β": -0.04}, "volume_above_measured_percent": -2.0, "magnetic_order": "ferrimagnetic, too faint to trust", "vCPU_hours": 130, "longest_run": "Our DFT code, HSEsol relaxation (67 atoms, 6 k-points, spin-polarised, 8 steps): 47 min on 32 vCPUs (AMD EPYC)"}, {"method": "r²SCAN0", "program": "our DFT code", "values": {"volume": 12.9, "a": 13.967, "b": 3.755, "c": 17.614, "β": 110.63}, "minus_measured": {"volume": -0.23, "a": -0.061, "b": -0.028, "c": -0.09, "β": 0.04}, "volume_above_measured_percent": -1.7, "magnetic_order": "ferromagnetic, too faint to trust", "vCPU_hours": 138, "longest_run": "Our DFT code, r²SCAN0 relaxation (67 atoms, 6 k-points, spin-polarised, 8 steps): 64 min on 32 vCPUs (AMD EPYC)"}, {"method": "r²SCANh", "program": "our DFT code", "values": {"volume": 13.06, "a": 14.017, "b": 3.772, "c": 17.678, "β": 110.58}, "minus_measured": {"volume": -0.07, "a": -0.011, "b": -0.011, "c": -0.026, "β": -0.01}, "volume_above_measured_percent": -0.5, "magnetic_order": "ferromagnetic, too faint to trust", "vCPU_hours": 122, "longest_run": "Our DFT code, r²SCANh relaxation (67 atoms, 6 k-points, spin-polarised, 7 steps): 65 min on 32 vCPUs (Intel Xeon)"}]}, "without_a_value": [{"methods": ["AM05 in VASP", "LAK in VASP"], "why": "It gave no result. The electrons did not reach self-consistency."}, {"methods": ["r²SCAN in ABINIT", "SCAN in VASP"], "why": "It gave no result. It was stopped before it finished."}, {"methods": ["r²SCAN-L in VASP"], "why": "Our set-up doesn't run it."}, {"methods": ["OFR2 in VASP"], "why": "Our set-up doesn't run it."}]}